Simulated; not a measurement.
{"formula": "Co2TiAl", "space_group": "Fm-3m", "property": "magnetic order and moments", "units": {"net spin moment": "μB per formula unit"}, "notes": ["A real order can be non-collinear, or repeat over a longer distance than any of the few arrangements that are calculated.", "A measured moment includes the orbital part, which a calculation without spin–orbit coupling leaves out.", "A ground state's magnetic order is among collinear orders.", "A ground state's net spin moment is of the spins alone.", "A hybrid's magnetic order is among a few collinear orders from r²SCAN's search.", "The starting structure is a calculated one from the Materials Project, with 4 atoms in the primitive cell.", "Each ground state has the lowest of a few collinear magnetic orders, which needn't be the real crystal's.", "A method without structure_from relaxed the crystal itself. Its time sums all of its runs on this crystal, with any search of magnetic orders. A method with structure_from starts from that ground state, whose runs its time leaves out, and so does one with relaxed_again_from, which then relaxes the crystal by its own method. Runs on elements and free atoms, which many crystals share, are mostly left out too. Machines differ, so like runs' times can differ severalfold. K-points are counted before symmetry."], "measured": [{"quantity": "magnetic order", "value": "ferromagnetic", "conditions": "at 1.8 K, from magnetisation curves, on an annealed ingot", "source": "Gui et al., Advanced Science, 2023"}, {"quantity": "net moment", "value": 0.74, "source": "quoted by Kandpal et al., arXiv:cond-mat/0611179, 2006"}], "calculated": {"the local density approximation": [{"method": "LDA", "program": "our DFT code", "qualified_as": {"magnetic order": "undecided"}, "values": {"magnetic order": "ferromagnetic", "net spin moment": 0.59}, "minus_measured": {"net spin moment": -0.15}, "vCPU_hours": 0.22, "longest_run": "Our DFT code, LDA single point (4 atoms, 9×9×9 k-mesh, spin-polarised, light settings): 44 s on 4 vCPUs (Intel Xeon)"}], "GGAs": [{"method": "AM05", "program": "VASP 6.6.1", "values": {"magnetic order": "ferromagnetic", "net spin moment": 0.88}, "minus_measured": {"net spin moment": 0.14}}, {"method": "BLYP", "program": "our DFT code", "values": {"magnetic order": "ferromagnetic", "net spin moment": 1.0}, "minus_measured": {"net spin moment": 0.26}, "vCPU_hours": 0.61, "longest_run": "Our DFT code, BLYP single point (8 atoms, 2,048 k-points, spin-polarised): 83 s on 4 vCPUs (Intel Xeon)"}, {"method": "PBE", "program": "VASP 6.6.1", "values": {"magnetic order": "ferromagnetic", "net spin moment": 1.0}, "minus_measured": {"net spin moment": 0.26}}, {"method": "PBE", "program": "our DFT code", "values": {"magnetic order": "ferromagnetic", "net spin moment": 1.0}, "minus_measured": {"net spin moment": 0.26}, "vCPU_hours": 0.54, "longest_run": "Our DFT code, PBE single point (8 atoms, 2,048 k-points, spin-polarised): 85 s on 4 vCPUs (Intel Xeon)"}, {"method": "PBEsol", "program": "our DFT code", "values": {"magnetic order": "ferromagnetic", "net spin moment": 0.97}, "minus_measured": {"net spin moment": 0.23}, "vCPU_hours": 0.46, "longest_run": "Our DFT code, PBEsol single point (16 atoms, 216 k-points, spin-polarised, light settings): 83 s on 4 vCPUs (Intel Xeon)"}, {"method": "PBEsol", "program": "VASP 6.6.1", "values": {"magnetic order": "ferromagnetic", "net spin moment": 0.98}, "minus_measured": {"net spin moment": 0.24}}, {"method": "revPBE", "program": "our DFT code", "values": {"magnetic order": "ferromagnetic", "net spin moment": 1.0}, "minus_measured": {"net spin moment": 0.26}, "vCPU_hours": 0.63, "longest_run": "Our DFT code, revPBE single point (8 atoms, 2,048 k-points, spin-polarised): 78 s on 4 vCPUs (Intel Xeon)"}, {"method": "RPBE", "program": "our DFT code", "values": {"magnetic order": "ferromagnetic", "net spin moment": 1.0}, "minus_measured": {"net spin moment": 0.26}, "vCPU_hours": 0.53, "longest_run": "Our DFT code, RPBE relaxation (8 atoms, 392 k-points, spin-polarised, 6 steps): 42 s on 4 vCPUs (Intel Xeon)"}], "GGAs with dispersion forces": [{"method": "BEEF-vdW", "program": "VASP 6.6.1", "values": {"magnetic order": "ferromagnetic", "net spin moment": 1.0}, "minus_measured": {"net spin moment": 0.26}}, {"method": "optB86b-vdW", "program": "VASP 6.6.1", "values": {"magnetic order": "ferromagnetic", "net spin moment": 0.99}, "minus_measured": {"net spin moment": 0.25}}, {"method": "optB88-vdW", "program": "VASP 6.6.1", "values": {"magnetic order": "ferromagnetic", "net spin moment": 1.0}, "minus_measured": {"net spin moment": 0.26}}, {"method": "PBE+D3", "program": "our DFT code", "values": {"magnetic order": "ferromagnetic", "net spin moment": 1.0}, "minus_measured": {"net spin moment": 0.26}, "vCPU_hours": 0.47, "longest_run": "Our DFT code, PBE+D3 single point (8 atoms, 2,048 k-points, spin-polarised): 57 s on 4 vCPUs (Intel Xeon)"}, {"method": "rev-vdW-DF2", "program": "VASP 6.6.1", "values": {"magnetic order": "ferromagnetic", "net spin moment": 0.99}, "minus_measured": {"net spin moment": 0.25}}, {"method": "revPBE+D3", "program": "our DFT code", "values": {"magnetic order": "ferromagnetic", "net spin moment": 1.0}, "minus_measured": {"net spin moment": 0.26}, "vCPU_hours": 0.5, "longest_run": "Our DFT code, revPBE+D3 single point (8 atoms, 2,048 k-points, spin-polarised): 76 s on 4 vCPUs (Intel Xeon)"}, {"method": "rVV10", "program": "VASP 6.6.1", "values": {"magnetic order": "ferromagnetic", "net spin moment": 1.0}, "minus_measured": {"net spin moment": 0.26}}, {"method": "vdW-DF-cx", "program": "VASP 6.6.1", "values": {"magnetic order": "ferromagnetic", "net spin moment": 0.98}, "minus_measured": {"net spin moment": 0.24}}, {"method": "vdW-DF2", "program": "VASP 6.6.1", "values": {"magnetic order": "ferromagnetic", "net spin moment": 1.0}, "minus_measured": {"net spin moment": 0.26}}, {"method": "vdW-DF3-opt2", "program": "VASP 6.6.1", "values": {"magnetic order": "ferromagnetic", "net spin moment": 0.99}, "minus_measured": {"net spin moment": 0.25}}], "meta-GGAs": [{"method": "LAK", "program": "VASP 6.6.1", "qualified_as": {"magnetic order": "its energy against the other sort of order wasn't established", "net spin moment": "in its own antiferromagnetic order"}, "values": {"magnetic order": "antiferromagnetic", "net spin moment": 0.0}, "minus_measured": {"net spin moment": -0.74}}, {"method": "MS2", "program": "VASP 6.6.1", "qualified_as": {"net spin moment": "in its own antiferromagnetic order"}, "notes": ["In our tests on magnetic metals, MS2's runs in VASP on one structure settled in states up to 0.17 eV per atom apart."], "values": {"magnetic order": "antiferromagnetic", "net spin moment": 0.0}, "minus_measured": {"net spin moment": -0.74}}, {"method": "revTPSS", "program": "VASP 6.6.1", "values": {"magnetic order": "ferromagnetic", "net spin moment": 1.0}, "minus_measured": {"net spin moment": 0.26}}, {"method": "r²SCAN", "program": "our DFT code", "qualified_as": {"net spin moment": "in its own antiferromagnetic order"}, "notes": ["In our tests r²SCAN made most magnetic metals' net moments too large, a few by over half. A weak moment can be several times too large, and even a large one may not be real."], "values": {"magnetic order": "antiferromagnetic", "net spin moment": 0.0}, "minus_measured": {"net spin moment": -0.74}, "vCPU_hours": 0.44, "longest_run": "Our DFT code, r²SCAN single point (4 atoms, 9×9×9 k-mesh, spin-polarised, light settings): 48 s on 4 vCPUs (Intel Xeon)"}, {"method": "r²SCAN", "program": "VASP 6.6.1", "qualified_as": {"net spin moment": "in its own antiferromagnetic order"}, "notes": ["In our tests r²SCAN made most magnetic metals' net moments too large, a few by over half. A weak moment can be several times too large, and even a large one may not be real."], "values": {"magnetic order": "antiferromagnetic", "net spin moment": 0.0}, "minus_measured": {"net spin moment": -0.74}}, {"method": "r²SCAN", "program": "ABINIT 10.8.3", "qualified_as": {"net spin moment": "in its own antiferromagnetic order"}, "notes": ["In our tests r²SCAN made most magnetic metals' net moments too large, a few by over half. A weak moment can be several times too large, and even a large one may not be real."], "values": {"magnetic order": "antiferromagnetic", "net spin moment": 0.0}, "minus_measured": {"net spin moment": -0.74}}, {"method": "r²SCAN+D3", "program": "our DFT code", "qualified_as": {"net spin moment": "in its own antiferromagnetic order"}, "notes": ["In our tests, without D3, r²SCAN made most magnetic metals' net moments too large, a few by over half. A weak moment can be several times too large, and even a large one may not be real."], "values": {"magnetic order": "antiferromagnetic", "net spin moment": 0.0}, "minus_measured": {"net spin moment": -0.74}, "vCPU_hours": 0.37, "longest_run": "Our DFT code, r²SCAN+D3 single point (8 atoms, 864 k-points, spin-polarised): 44 s on 4 vCPUs (Intel Xeon)"}, {"method": "r²SCAN+D4", "program": "our DFT code", "qualified_as": {"net spin moment": "in its own antiferromagnetic order"}, "notes": ["In our tests, without D4, r²SCAN made most magnetic metals' net moments too large, a few by over half. A weak moment can be several times too large, and even a large one may not be real."], "values": {"magnetic order": "antiferromagnetic", "net spin moment": 0.0}, "minus_measured": {"net spin moment": -0.74}, "vCPU_hours": 0.37, "longest_run": "Our DFT code, r²SCAN+D4 single point (8 atoms, 864 k-points, spin-polarised): 48 s on 4 vCPUs (Intel Xeon)"}, {"method": "r²SCAN+rVV10", "program": "our DFT code", "qualified_as": {"net spin moment": "in its own antiferromagnetic order"}, "notes": ["In our tests, without rVV10, r²SCAN made most magnetic metals' net moments too large, a few by over half. A weak moment can be several times too large, and even a large one may not be real."], "values": {"magnetic order": "antiferromagnetic", "net spin moment": 0.0}, "minus_measured": {"net spin moment": -0.74}, "vCPU_hours": 0.29, "longest_run": "Our DFT code, r²SCAN+rVV10 single point (8 atoms, 432 k-points, spin-polarised, light settings): 31 s on 4 vCPUs (Intel Xeon)"}], "hybrid functionals": [{"method": "B3LYP", "program": "our DFT code", "qualified_as": {"magnetic order": "its energy against the other sort of order wasn't established", "net spin moment": "in its own antiferromagnetic order"}, "values": {"magnetic order": "antiferromagnetic", "net spin moment": 0.0}, "minus_measured": {"net spin moment": -0.74}, "vCPU_hours": 5.2, "longest_run": "Our DFT code, B3LYP relaxation (8 atoms, 216 k-points, spin-polarised, 5 steps): 6.9 min on 16 vCPUs (AMD EPYC)"}, {"method": "HSE06", "program": "our DFT code", "qualified_as": {"magnetic order": "its energy against the other sort of order wasn't established", "net spin moment": "in its own antiferromagnetic order"}, "values": {"magnetic order": "antiferromagnetic", "net spin moment": 0.0}, "minus_measured": {"net spin moment": -0.74}, "vCPU_hours": 6.3, "longest_run": "Our DFT code, HSE06 relaxation (8 atoms, 216 k-points, spin-polarised, 5 steps): 15 min on 16 vCPUs (AMD EPYC)"}, {"method": "HSE06+D3", "program": "our DFT code", "qualified_as": {"magnetic order": "its energy against the other sort of order wasn't established", "net spin moment": "in its own antiferromagnetic order"}, "values": {"magnetic order": "antiferromagnetic", "net spin moment": 0.0}, "minus_measured": {"net spin moment": -0.74}, "vCPU_hours": 3.0, "longest_run": "Our DFT code, HSE06+D3 relaxation (8 atoms, 216 k-points, spin-polarised, 5 steps): 5.5 min on 16 vCPUs (AMD EPYC)"}, {"method": "HSEsol", "program": "our DFT code", "qualified_as": {"magnetic order": "its energy against the other sort of order wasn't established", "net spin moment": "in its own antiferromagnetic order"}, "values": {"magnetic order": "antiferromagnetic", "net spin moment": 0.0}, "minus_measured": {"net spin moment": -0.74}, "vCPU_hours": 7.0, "longest_run": "Our DFT code, HSEsol relaxation (8 atoms, 216 k-points, spin-polarised, 4 steps): 16 min on 16 vCPUs (AMD EPYC)"}, {"method": "PBE0", "program": "our DFT code", "qualified_as": {"magnetic order": "its energy against the other sort of order wasn't established", "net spin moment": "in its own antiferromagnetic order"}, "values": {"magnetic order": "antiferromagnetic", "net spin moment": 0.0}, "minus_measured": {"net spin moment": -0.74}, "vCPU_hours": 4.5, "longest_run": "Our DFT code, PBE0 relaxation (8 atoms, 216 k-points, spin-polarised, 5 steps): 8.2 min on 16 vCPUs (AMD EPYC)"}, {"method": "r²SCAN0", "program": "our DFT code", "qualified_as": {"magnetic order": "its energy against the other sort of order wasn't established", "net spin moment": "in its own antiferromagnetic order"}, "values": {"magnetic order": "antiferromagnetic", "net spin moment": 0.0}, "minus_measured": {"net spin moment": -0.74}, "vCPU_hours": 4.6, "longest_run": "Our DFT code, r²SCAN0 relaxation (8 atoms, 216 k-points, spin-polarised, 5 steps): 6.2 min on 16 vCPUs (AMD EPYC)"}, {"method": "r²SCANh", "program": "our DFT code", "qualified_as": {"magnetic order": "its energy against the other sort of order wasn't established", "net spin moment": "in its own antiferromagnetic order"}, "values": {"magnetic order": "antiferromagnetic", "net spin moment": 0.0}, "minus_measured": {"net spin moment": -0.74}, "vCPU_hours": 3.7, "longest_run": "Our DFT code, r²SCANh relaxation (8 atoms, 216 k-points, spin-polarised, 6 steps): 6.4 min on 16 vCPUs (AMD EPYC)"}]}, "without_a_value": [{"methods": ["PBE+U in our DFT code"], "why": "Our set-up doesn't run it: PBE+U's Hubbard U and elements' energies were fitted to oxides, and don't hold in an alloy."}, {"methods": ["SCAN in VASP"], "why": "Our set-up doesn't run it."}, {"methods": ["OFR2 in VASP"], "why": "It gave no result. The structure did not settle into a minimum."}]}